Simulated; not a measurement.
{"formula": "CaBi2", "space_group": "Cmcm", "property": "Sommerfeld coefficient", "units": {"Sommerfeld coefficient": "mJ/(mol K²)"}, "notes": ["A measured coefficient includes the enhancement of the electrons' mass by phonons and by spin fluctuations.", "The measured volume is a single paper's, mostly at room temperature, and other papers' can differ from it by 1 or 2%.", "A value from a ground state's bands leaves out spin–orbit coupling.", "The starting structure is a measured one from the Crystallography Open Database, with 6 atoms in the primitive cell.", "A method without structure_from relaxed the crystal itself. Its time sums all of its runs on this crystal, with any search of magnetic orders. A method with structure_from starts from that ground state, whose runs its time leaves out, and so does one with relaxed_again_from, which then relaxes the crystal by its own method. Runs on elements and free atoms, which many crystals share, are mostly left out too. Machines differ, so like runs' times can differ severalfold. K-points are counted before symmetry."], "measured": [{"quantity": "Sommerfeld coefficient", "value": 4.1, "conditions": "after taking off 0.5 for impurity phases, from 0.9 to 1.8 K, from the heat capacity, on a single crystal", "source": "Winiarski et al., arXiv:1607.07603, 2016"}], "calculated": {"the local density approximation": [{"method": "LDA's bands alone, averaged over about 0.1 eV", "program": "our DFT code", "values": {"Sommerfeld coefficient": 2.19}, "minus_measured": {"Sommerfeld coefficient": -1.91}, "volume_above_measured_percent": -6.6, "vCPU_hours": 0.11, "longest_run": "Our DFT code, LDA single point (6 atoms, 512 k-points): 19 s on 4 vCPUs (AMD EPYC)"}], "GGAs": [{"method": "AM05's bands alone, averaged over about 0.1 eV", "program": "VASP 6.6.1", "values": {"Sommerfeld coefficient": 2.32}, "minus_measured": {"Sommerfeld coefficient": -1.78}, "volume_above_measured_percent": -2.7}, {"method": "BLYP's bands alone, averaged over about 0.1 eV", "program": "our DFT code", "values": {"Sommerfeld coefficient": 2.44}, "minus_measured": {"Sommerfeld coefficient": -1.66}, "volume_above_measured_percent": 10.0, "vCPU_hours": 0.11, "longest_run": "Our DFT code, BLYP relaxation (6 atoms, 224 k-points, 7 steps): 23 s on 4 vCPUs (Intel Xeon)"}, {"method": "PBE's bands alone, averaged over about 0.1 eV", "program": "our DFT code", "values": {"Sommerfeld coefficient": 2.37}, "minus_measured": {"Sommerfeld coefficient": -1.73}, "volume_above_measured_percent": 2.2, "vCPU_hours": 0.11, "longest_run": "Our DFT code, PBE single point (6 atoms, 480 k-points): 20 s on 4 vCPUs (AMD EPYC)"}, {"method": "PBEsol's bands alone, averaged over about 0.1 eV", "program": "our DFT code", "values": {"Sommerfeld coefficient": 2.24}, "minus_measured": {"Sommerfeld coefficient": -1.86}, "volume_above_measured_percent": -3.2, "vCPU_hours": 0.15, "longest_run": "Our DFT code, PBEsol single point (6 atoms, 512 k-points): 18 s on 4 vCPUs (AMD EPYC)"}, {"method": "revPBE's bands alone, averaged over about 0.1 eV", "program": "our DFT code", "values": {"Sommerfeld coefficient": 2.43}, "minus_measured": {"Sommerfeld coefficient": -1.67}, "volume_above_measured_percent": 5.1, "vCPU_hours": 0.16, "longest_run": "Our DFT code, revPBE relaxation (6 atoms, 448 k-points, 5 steps): 22 s on 16 vCPUs (Intel Xeon)"}, {"method": "RPBE's bands alone, averaged over about 0.1 eV", "program": "our DFT code", "values": {"Sommerfeld coefficient": 2.46}, "minus_measured": {"Sommerfeld coefficient": -1.64}, "volume_above_measured_percent": 6.2, "vCPU_hours": 0.11, "longest_run": "Our DFT code, RPBE single point (6 atoms, 448 k-points): 21 s on 4 vCPUs (AMD EPYC)"}], "GGAs with dispersion forces": [{"method": "BEEF-vdW's bands alone, averaged over about 0.1 eV", "program": "VASP 6.6.1", "values": {"Sommerfeld coefficient": 2.51}, "minus_measured": {"Sommerfeld coefficient": -1.59}, "volume_above_measured_percent": 5.9}, {"method": "optB86b-vdW's bands alone, averaged over about 0.1 eV", "program": "VASP 6.6.1", "values": {"Sommerfeld coefficient": 2.32}, "minus_measured": {"Sommerfeld coefficient": -1.78}, "volume_above_measured_percent": -1.3}, {"method": "optB88-vdW's bands alone, averaged over about 0.1 eV", "program": "VASP 6.6.1", "values": {"Sommerfeld coefficient": 2.35}, "minus_measured": {"Sommerfeld coefficient": -1.75}, "volume_above_measured_percent": 0.8}, {"method": "PBE+D3's bands alone, averaged over about 0.1 eV", "program": "our DFT code", "values": {"Sommerfeld coefficient": 2.31}, "minus_measured": {"Sommerfeld coefficient": -1.79}, "volume_above_measured_percent": -3.4, "vCPU_hours": 0.12, "longest_run": "Our DFT code, PBE+D3 relaxation (6 atoms, 224 k-points, 6 steps): 18 s on 4 vCPUs (Intel Xeon)"}, {"method": "rev-vdW-DF2's bands alone, averaged over about 0.1 eV", "program": "VASP 6.6.1", "values": {"Sommerfeld coefficient": 2.34}, "minus_measured": {"Sommerfeld coefficient": -1.76}, "volume_above_measured_percent": -0.6}, {"method": "revPBE+D3's bands alone, averaged over about 0.1 eV", "program": "our DFT code", "values": {"Sommerfeld coefficient": 2.3}, "minus_measured": {"Sommerfeld coefficient": -1.8}, "volume_above_measured_percent": -5.3, "vCPU_hours": 0.15, "longest_run": "Our DFT code, revPBE+D3 single point (6 atoms, 512 k-points): 20 s on 4 vCPUs (AMD EPYC)"}, {"method": "rVV10's bands alone, averaged over about 0.1 eV", "program": "VASP 6.6.1", "values": {"Sommerfeld coefficient": 2.46}, "minus_measured": {"Sommerfeld coefficient": -1.64}, "volume_above_measured_percent": 3.6}, {"method": "vdW-DF-cx's bands alone, averaged over about 0.1 eV", "program": "VASP 6.6.1", "values": {"Sommerfeld coefficient": 2.29}, "minus_measured": {"Sommerfeld coefficient": -1.81}, "volume_above_measured_percent": -2.7}, {"method": "vdW-DF2's bands alone, averaged over about 0.1 eV", "program": "VASP 6.6.1", "values": {"Sommerfeld coefficient": 2.44}, "minus_measured": {"Sommerfeld coefficient": -1.66}, "volume_above_measured_percent": 12.4}, {"method": "vdW-DF3-opt2's bands alone, averaged over about 0.1 eV", "program": "VASP 6.6.1", "values": {"Sommerfeld coefficient": 2.32}, "minus_measured": {"Sommerfeld coefficient": -1.78}, "volume_above_measured_percent": -1.2}], "meta-GGAs": [{"method": "LAK's bands alone, averaged over about 0.1 eV", "program": "VASP 6.6.1", "values": {"Sommerfeld coefficient": 2.15}, "minus_measured": {"Sommerfeld coefficient": -1.95}, "volume_above_measured_percent": 7.9}, {"method": "MS2's bands alone, averaged over about 0.1 eV", "program": "VASP 6.6.1", "values": {"Sommerfeld coefficient": 2.3}, "minus_measured": {"Sommerfeld coefficient": -1.8}, "volume_above_measured_percent": -2.1}, {"method": "OFR2's bands alone, averaged over about 0.1 eV", "program": "VASP 6.6.1", "values": {"Sommerfeld coefficient": 2.51}, "minus_measured": {"Sommerfeld coefficient": -1.59}, "volume_above_measured_percent": -2.2}, {"method": "revTPSS's bands alone, averaged over about 0.1 eV", "program": "VASP 6.6.1", "values": {"Sommerfeld coefficient": 2.35}, "minus_measured": {"Sommerfeld coefficient": -1.75}, "volume_above_measured_percent": -1.5}, {"method": "r²SCAN's bands alone, averaged over about 0.1 eV", "program": "our DFT code", "values": {"Sommerfeld coefficient": 2.07}, "minus_measured": {"Sommerfeld coefficient": -2.03}, "volume_above_measured_percent": 1.2, "vCPU_hours": 0.22, "longest_run": "Our DFT code, r²SCAN relaxation (6 atoms, 448 k-points, 4 steps): 22 s on 16 vCPUs (Intel Xeon)"}, {"method": "r²SCAN's bands alone, averaged over about 0.1 eV", "program": "VASP 6.6.1", "values": {"Sommerfeld coefficient": 2.04}, "minus_measured": {"Sommerfeld coefficient": -2.06}, "volume_above_measured_percent": 1.4}, {"method": "r²SCAN+D3's bands alone, averaged over about 0.1 eV", "program": "our DFT code", "values": {"Sommerfeld coefficient": 2.03}, "minus_measured": {"Sommerfeld coefficient": -2.07}, "volume_above_measured_percent": -1.5, "vCPU_hours": 0.16, "longest_run": "Our DFT code, r²SCAN+D3 relaxation (6 atoms, 224 k-points, 6 steps): 21 s on 4 vCPUs (AMD EPYC)"}, {"method": "r²SCAN+D4's bands alone, averaged over about 0.1 eV", "program": "our DFT code", "values": {"Sommerfeld coefficient": 2.01}, "minus_measured": {"Sommerfeld coefficient": -2.09}, "volume_above_measured_percent": 0.2, "vCPU_hours": 0.15, "longest_run": "Our DFT code, r²SCAN+D4 relaxation (6 atoms, 224 k-points, 6 steps): 23 s on 4 vCPUs (AMD EPYC)"}, {"method": "r²SCAN+rVV10's bands alone, averaged over about 0.1 eV", "program": "our DFT code", "values": {"Sommerfeld coefficient": 2.04}, "minus_measured": {"Sommerfeld coefficient": -2.06}, "volume_above_measured_percent": -0.9, "vCPU_hours": 0.25, "longest_run": "Our DFT code, r²SCAN+rVV10 relaxation (6 atoms, 512 k-points, 5 steps): 17 s on 16 vCPUs (AMD EPYC)"}, {"method": "SCAN's bands alone, averaged over about 0.1 eV", "program": "VASP 6.6.1", "values": {"Sommerfeld coefficient": 2.14}, "minus_measured": {"Sommerfeld coefficient": -1.96}, "volume_above_measured_percent": -1.3}]}}